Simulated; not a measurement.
{"formula": "VAl3", "space_group": "I4/mmm", "property": "formation and cohesive energy", "units": {"formation energy": "eV per atom", "cohesive energy": "eV per atom"}, "notes": ["A measured enthalpy of formation is usually for about 298 K, and from the elements in their standard states. It includes zero-point motion and the heat that the compound and its elements take up from 0 K, which a calculated formation energy leaves out.", "The starting structure is a calculated one from the Materials Project, with 4 atoms in the primitive cell.", "Each ground state has the lowest of a few collinear magnetic orders, which needn't be the real crystal's.", "A method without structure_from relaxed the crystal itself. Its time sums all of its runs on this crystal, with any search of magnetic orders. A method with structure_from starts from that ground state, whose runs its time leaves out, and so does one with relaxed_again_from, which then relaxes the crystal by its own method. Runs on elements and free atoms, which many crystals share, are mostly left out too. Machines differ, so like runs' times can differ severalfold. K-points are counted before symmetry."], "measured": [{"quantity": "enthalpy of formation", "value": -0.288, "conditions": "at 298 K, by calorimetry, taken here to be of the form with space group I4/mmm", "source": "quoted by Mapoli, thesis, 2021"}, {"quantity": "cohesive energy", "value": 4.19, "conditions": "as an enthalpy, which we made from the first enthalpy of formation above and the elements' measured enthalpies of atomisation at 298 K", "source": "for the elements, McBride et al., NASA Glenn Coefficients for Calculating Thermodynamic Properties of Individual Species, 2002; Cox et al., CODATA Key Values for Thermodynamics, 1989", "remark": "Vibrations, and the free atoms' spin–orbit coupling, usually put such a value below the cohesive energy that is calculated without them, most of all with light or with heavy elements."}], "calculated": {"learned potentials": [{"method": "MACE-MPA-0 (a learned potential that was trained on PBE), at its own relaxed structure and not DFT's", "program": "UPET 0.3.1; MACE 0.3.16; ASE 3.30", "values": {"formation energy": -0.265}, "minus_measured": {"formation energy": 0.023}, "vCPU_hours": 0.68, "longest_run": "The learned potentials MACE-MPA-0, PET-MAD, PET-OMat and PET-OMATPES, relaxation in each (54 atoms): 71 s on 4 vCPUs (AMD EPYC)", "time_is_shared_with": ["PET-OMATPES", "PET-OMat"]}, {"method": "PET-OMat (a learned potential that was trained on PBE), at its own relaxed structure and not DFT's", "program": "UPET 0.3.1; MACE 0.3.16; ASE 3.30", "values": {"formation energy": -0.284}, "minus_measured": {"formation energy": 0.004}, "vCPU_hours": 0.68, "longest_run": "The learned potentials MACE-MPA-0, PET-MAD, PET-OMat and PET-OMATPES, relaxation in each (54 atoms): 71 s on 4 vCPUs (AMD EPYC)", "time_is_shared_with": ["PET-OMATPES", "MACE-MPA-0"]}, {"method": "PET-OMATPES (a learned potential that was trained on r²SCAN), at its own relaxed structure and not DFT's", "program": "UPET 0.3.1; MACE 0.3.16; ASE 3.30", "values": {"formation energy": -0.35}, "minus_measured": {"formation energy": -0.062}, "vCPU_hours": 0.68, "longest_run": "The learned potentials MACE-MPA-0, PET-MAD, PET-OMat and PET-OMATPES, relaxation in each (54 atoms): 71 s on 4 vCPUs (AMD EPYC)", "time_is_shared_with": ["PET-OMat", "MACE-MPA-0"]}], "the local density approximation": [{"method": "LDA", "program": "our DFT code", "notes": ["Its PAW files were made for PBE, and in tests two programs' LDA formation energies typically differed by 0.01 eV per atom, and by 0.02 in oxides."], "values": {"formation energy": -0.287}, "minus_measured": {"formation energy": 0.001}, "magnetic_order": "none", "vCPU_hours": 0.046, "longest_run": "Our DFT code, LDA relaxation (4 atoms, 3,888 k-points, 4 steps): 9 s on 4 vCPUs (AMD EPYC)"}], "GGAs": [{"method": "AM05", "program": "VASP 6.6.1", "values": {"formation energy": -0.285}, "minus_measured": {"formation energy": 0.003}, "magnetic_order": "none"}, {"method": "BLYP", "program": "our DFT code", "values": {"formation energy": -0.278}, "minus_measured": {"formation energy": 0.01}, "magnetic_order": "none", "vCPU_hours": 0.077, "longest_run": "Our DFT code, BLYP single point with band energies (4 atoms, 864 k-points, bands at 992 k-points): 6 s on 4 vCPUs (AMD EPYC)"}, {"method": "PBE", "program": "VASP 6.6.1", "values": {"formation energy": -0.288}, "minus_measured": {"formation energy": 0.0}, "magnetic_order": "none"}, {"method": "PBE", "program": "our DFT code", "values": {"formation energy": -0.285}, "minus_measured": {"formation energy": 0.003}, "magnetic_order": "none", "vCPU_hours": 0.06, "longest_run": "Our DFT code, PBE relaxation (4 atoms, 3,888 k-points, 4 steps): 9 s on 4 vCPUs (AMD EPYC)"}, {"method": "PBEsol", "program": "our DFT code", "values": {"formation energy": -0.279}, "minus_measured": {"formation energy": 0.009}, "magnetic_order": "none", "vCPU_hours": 0.061, "longest_run": "Our DFT code, PBEsol relaxation (4 atoms, 3,888 k-points, 5 steps): 9 s on 4 vCPUs (AMD EPYC)"}, {"method": "PBEsol", "program": "VASP 6.6.1", "values": {"formation energy": -0.281}, "minus_measured": {"formation energy": 0.007}, "magnetic_order": "none"}, {"method": "revPBE", "program": "our DFT code", "values": {"formation energy": -0.283}, "minus_measured": {"formation energy": 0.005}, "magnetic_order": "none", "vCPU_hours": 0.074, "longest_run": "Our DFT code, revPBE single point with band energies (4 atoms, 864 k-points, bands at 992 k-points): 6 s on 4 vCPUs (AMD EPYC)"}, {"method": "RPBE", "program": "our DFT code", "values": {"formation energy": -0.283}, "minus_measured": {"formation energy": 0.005}, "magnetic_order": "none", "vCPU_hours": 0.076, "longest_run": "Our DFT code, RPBE single point with band energies (4 atoms, 864 k-points, bands at 992 k-points): 6 s on 4 vCPUs (AMD EPYC)"}], "GGAs with dispersion forces": [{"method": "BEEF-vdW", "program": "VASP 6.6.1", "values": {"formation energy": -0.304}, "minus_measured": {"formation energy": -0.016}, "magnetic_order": "none"}, {"method": "optB86b-vdW", "program": "VASP 6.6.1", "values": {"formation energy": -0.284}, "minus_measured": {"formation energy": 0.004}, "magnetic_order": "none"}, {"method": "optB88-vdW", "program": "VASP 6.6.1", "values": {"formation energy": -0.287}, "minus_measured": {"formation energy": 0.001}, "magnetic_order": "none"}, {"method": "PBE+D3", "program": "our DFT code", "values": {"formation energy": -0.295}, "minus_measured": {"formation energy": -0.007}, "magnetic_order": "none", "vCPU_hours": 0.061, "longest_run": "Our DFT code, PBE+D3 relaxation (4 atoms, 3,888 k-points, 4 steps): 8 s on 4 vCPUs (AMD EPYC)"}, {"method": "rev-vdW-DF2", "program": "VASP 6.6.1", "values": {"formation energy": -0.285}, "minus_measured": {"formation energy": 0.003}, "magnetic_order": "none"}, {"method": "revPBE+D3", "program": "our DFT code", "values": {"formation energy": -0.3}, "minus_measured": {"formation energy": -0.012}, "magnetic_order": "none", "vCPU_hours": 0.048, "longest_run": "Our DFT code, revPBE+D3 relaxation (4 atoms, 3,888 k-points, 5 steps): 9 s on 4 vCPUs (AMD EPYC)"}, {"method": "rVV10", "program": "VASP 6.6.1", "values": {"formation energy": -0.292}, "minus_measured": {"formation energy": -0.004}, "magnetic_order": "none"}, {"method": "vdW-DF-cx", "program": "VASP 6.6.1", "values": {"formation energy": -0.279}, "minus_measured": {"formation energy": 0.009}, "magnetic_order": "none"}, {"method": "vdW-DF2", "program": "VASP 6.6.1", "values": {"formation energy": -0.297}, "minus_measured": {"formation energy": -0.009}, "magnetic_order": "none"}, {"method": "vdW-DF3-opt2", "program": "VASP 6.6.1", "values": {"formation energy": -0.285}, "minus_measured": {"formation energy": 0.003}, "magnetic_order": "none"}, {"method": "BEEF-vdW, with its ensemble's spread", "program": "VASP 6.6.1", "relaxed_again_from": "r²SCAN", "uncertainty_of_the_calculation": {"formation energy": 0.03}, "values": {"formation energy": -0.304}, "minus_measured": {"formation energy": -0.016}}], "meta-GGAs": [{"method": "LAK", "program": "VASP 6.6.1", "values": {"formation energy": -0.341}, "minus_measured": {"formation energy": -0.053}, "magnetic_order": "none", "notes_on_the_results": {"notes": ["Its formation energy is from bcc V (space group Im-3m, antiferromagnetic in LAK, unlike the real metal) and fcc Al (space group Fm-3m)."]}}, {"method": "MS2", "program": "VASP 6.6.1", "values": {"formation energy": -0.298}, "minus_measured": {"formation energy": -0.01}, "magnetic_order": "none"}, {"method": "OFR2", "program": "VASP 6.6.1", "notes": ["In our tests this functional took one or more elements, which it isn't run on, to energies that seem too low by over 0.1 eV per atom. A compound could do the same."], "values": {"formation energy": -0.307}, "minus_measured": {"formation energy": -0.019}, "magnetic_order": "none"}, {"method": "r²SCAN", "program": "our DFT code", "values": {"formation energy": -0.336, "cohesive energy": 4.2}, "minus_measured": {"formation energy": -0.048, "cohesive energy": 0.01}, "magnetic_order": "none", "vCPU_hours": 0.12, "longest_run": "Our DFT code, r²SCAN single point with band energies (4 atoms, 864 k-points, bands at 1,223 k-points): 12 s on 4 vCPUs (Intel Xeon 6975P-C)"}, {"method": "r²SCAN", "program": "VASP 6.6.1", "values": {"formation energy": -0.338, "cohesive energy": 4.2}, "minus_measured": {"formation energy": -0.05, "cohesive energy": 0.01}, "magnetic_order": "none"}, {"method": "r²SCAN", "program": "ABINIT 10.8.3", "values": {"formation energy": -0.339}, "minus_measured": {"formation energy": -0.051}, "magnetic_order": "none"}, {"method": "r²SCAN+D3", "program": "our DFT code", "values": {"formation energy": -0.34}, "minus_measured": {"formation energy": -0.052}, "magnetic_order": "none", "vCPU_hours": 0.16, "longest_run": "Our DFT code, r²SCAN+D3 relaxation (4 atoms, 3,888 k-points, 5 steps): 18 s on 16 vCPUs (Intel Xeon)"}, {"method": "r²SCAN+D4", "program": "our DFT code", "values": {"formation energy": -0.344}, "minus_measured": {"formation energy": -0.056}, "magnetic_order": "none", "vCPU_hours": 0.11, "longest_run": "Our DFT code, r²SCAN+D4 relaxation (4 atoms, 3,888 k-points, 4 steps): 8 s on 16 vCPUs (AMD EPYC)"}, {"method": "r²SCAN+rVV10", "program": "our DFT code", "values": {"formation energy": -0.332, "cohesive energy": 4.37}, "minus_measured": {"formation energy": -0.044, "cohesive energy": 0.18}, "magnetic_order": "none", "vCPU_hours": 0.14, "longest_run": "Our DFT code, r²SCAN+rVV10 relaxation (4 atoms, 3,888 k-points, 4 steps): 8 s on 16 vCPUs (AMD EPYC)"}, {"method": "r²SCAN-L", "program": "VASP 6.6.1", "notes": ["In our tests this functional took one or more elements, which it isn't run on, to energies that seem too low by over 0.1 eV per atom. A compound could do the same."], "values": {"formation energy": -0.331}, "minus_measured": {"formation energy": -0.043}, "magnetic_order": "none"}, {"method": "SCAN", "program": "VASP 6.6.1", "values": {"formation energy": -0.324}, "minus_measured": {"formation energy": -0.036}, "magnetic_order": "antiferromagnetic", "notes_on_the_results": {"notes": ["Its formation energy is from bcc V (space group Im-3m, ferromagnetic in SCAN, unlike the real metal) and fcc Al (space group Fm-3m)."]}}], "hybrid functionals": [{"method": "HSE06", "program": "our DFT code", "values": {"formation energy": -0.363}, "minus_measured": {"formation energy": -0.075}, "magnetic_order": "none", "vCPU_hours": 1.2, "longest_run": "Our DFT code, HSE06 single point (4 atoms, 432 k-points, spin-polarised): 96 s on 16 vCPUs (Intel Xeon)", "notes_on_the_results": {"notes": ["Its formation energy is from bcc V (space group Im-3m, ferromagnetic in the lowest state that our search found in HSE06, unlike the real metal; the moments lower it by about 35 meV per atom) and fcc Al (space group Fm-3m)."]}}, {"method": "HSE06+D3", "program": "our DFT code", "values": {"formation energy": -0.379}, "minus_measured": {"formation energy": -0.091}, "magnetic_order": "none", "vCPU_hours": 0.87, "longest_run": "Our DFT code, HSE06+D3 relaxation (4 atoms, 432 k-points, 5 steps): 76 s on 16 vCPUs (Intel Xeon)", "notes_on_the_results": {"notes": ["Its formation energy is from bcc V (space group Im-3m, ferromagnetic in the lowest state that our search found in HSE06+D3, unlike the real metal; the moments lower it by about 35 meV per atom) and fcc Al (space group Fm-3m)."]}}, {"method": "HSEsol", "program": "our DFT code", "values": {"formation energy": -0.364}, "minus_measured": {"formation energy": -0.076}, "magnetic_order": "none", "vCPU_hours": 1.2, "longest_run": "Our DFT code, HSEsol single point (4 atoms, 432 k-points, spin-polarised): 1.9 min on 16 vCPUs (AMD EPYC)", "notes_on_the_results": {"notes": ["Its formation energy is from bcc V (space group Im-3m, ferromagnetic in the lowest state that our search found in HSEsol, unlike the real metal) and fcc Al (space group Fm-3m)."]}}, {"method": "r²SCAN0", "program": "our DFT code", "values": {"formation energy": -0.419}, "minus_measured": {"formation energy": -0.131}, "magnetic_order": "none", "vCPU_hours": 1.7, "longest_run": "Our DFT code, r²SCAN0 relaxation (4 atoms, 432 k-points, 5 steps): 1.9 min on 16 vCPUs (Intel Xeon)", "notes_on_the_results": {"notes": ["Its formation energy is from bcc V (space group Im-3m, ferromagnetic in the lowest state that our search found in r²SCAN0, unlike the real metal) and fcc Al (space group Fm-3m)."]}}], "the RPA": [{"method": "RPA", "program": "VASP 6.6.1", "structure_from": "r²SCAN", "uncertainty_of_the_calculation": {"formation energy": 0.03}, "notes": ["The RPA's orbitals, r²SCAN's and not PBEsol's, were chosen here partly because they matched measured energies and volumes slightly better, in tests that may have included this crystal."], "values": {"formation energy": -0.31}, "minus_measured": {"formation energy": -0.02}}]}, "without_a_value": [{"methods": ["PBE+U in our DFT code"], "why": "Our set-up doesn't run it: PBE+U's Hubbard U and elements' energies were fitted to oxides, and don't hold in an alloy."}, {"methods": ["revTPSS in VASP"], "why": "It gave no result. The electrons did not reach self-consistency."}, {"methods": ["AFQMC on cohesion, on r²SCAN in our DFT code"], "why": "Our set-up doesn't run it: As it's set up here, AFQMC walks closed shells at one k-point, so it takes only an insulator without moments, and this crystal isn't one."}, {"methods": ["diffusion Monte Carlo on cohesion, on r²SCAN in our DFT code"], "why": "Our set-up doesn't run it: As it's set up here, diffusion Monte Carlo takes only an insulator without moments, and this crystal isn't one."}]}